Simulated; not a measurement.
{"formula": "PbBrF", "space_group": "P4/nmm", "property": "cell", "units": {"volume": "Å³ per atom", "a": "Å", "c": "Å"}, "notes": ["The measured volume is a single paper's, mostly at room temperature, and other papers' can differ from it by 1 or 2%.", "A calculated cell leaves out zero-point and thermal expansion, unless its method names them.", "The starting structure is a measured one from the Crystallography Open Database, with 6 atoms in the primitive cell.", "A method without structure_from relaxed the crystal itself. Its time sums all of its runs on this crystal, with any search of magnetic orders. A method with structure_from starts from that ground state, whose runs its time leaves out, and so does one with relaxed_again_from, which then relaxes the crystal by its own method. Runs on elements and free atoms, which many crystals share, are mostly left out too. Machines differ, so like runs' times can differ severalfold. K-points are counted before symmetry."], "caution": "Some of these results are doubtful; see the notes after them.", "measured": [{"quantity": "volume", "value": 22.1, "conditions": "at an unlisted temperature", "source": "Bannister, Mineralogical Magazine and Journal of the Mineralogical Society, 1935; COD 9011785", "remark": "Cells that old were often given in kX units, and so may be 0.2% too short."}, {"quantity": "a", "value": 4.18, "conditions": "at an unlisted temperature", "source": "Bannister, Mineralogical Magazine and Journal of the Mineralogical Society, 1935; COD 9011785"}, {"quantity": "c", "value": 7.59, "conditions": "at an unlisted temperature", "source": "Bannister, Mineralogical Magazine and Journal of the Mineralogical Society, 1935; COD 9011785"}], "calculated": {"the local density approximation": [{"method": "LDA", "program": "our DFT code", "values": {"volume": 20.7, "a": 4.102, "c": 7.382}, "minus_measured": {"volume": -1.4, "a": -0.078, "c": -0.208}, "volume_above_measured_percent": -6.3, "vCPU_hours": 0.026, "longest_run": "Our DFT code, LDA relaxation (6 atoms, 64 k-points, 7 steps): 7 s on 4 vCPUs (AMD EPYC)"}], "GGAs": [{"method": "AM05", "program": "VASP 6.6.1", "values": {"volume": 22.47, "a": 4.134, "c": 7.889}, "minus_measured": {"volume": 0.37, "a": -0.046, "c": 0.299}, "volume_above_measured_percent": 1.7}, {"method": "BLYP", "program": "our DFT code", "caution": "Some of these results are doubtful; see the notes after them.", "values": {"volume": 40.83}, "minus_measured": {"volume": 18.73}, "volume_above_measured_percent": 84.7, "vCPU_hours": 0.071, "longest_run": "Our DFT code, BLYP relaxation, unconverged (6 atoms, 64 k-points, 30 steps): 34 s on 4 vCPUs (AMD EPYC)"}, {"method": "PBE", "program": "our DFT code", "values": {"volume": 24.57, "a": 4.143, "c": 8.59}, "minus_measured": {"volume": 2.47, "a": -0.037, "c": 1.0}, "volume_above_measured_percent": 11.2, "vCPU_hours": 0.039, "longest_run": "Our DFT code, PBE relaxation (6 atoms, 64 k-points, 10 steps): 11 s on 4 vCPUs (AMD EPYC)"}, {"method": "PBEsol", "program": "our DFT code", "values": {"volume": 21.65, "a": 4.146, "c": 7.557}, "minus_measured": {"volume": -0.45, "a": -0.034, "c": -0.033}, "volume_above_measured_percent": -2.1, "vCPU_hours": 0.027, "longest_run": "Our DFT code, PBEsol relaxation (6 atoms, 64 k-points, 7 steps): 8 s on 4 vCPUs (AMD EPYC)"}, {"method": "revPBE", "program": "our DFT code", "caution": "Some of these results are doubtful; see the notes after them.", "values": {"volume": 31.87, "a": 4.158, "c": 11.056}, "minus_measured": {"volume": 9.77, "a": -0.022, "c": 3.466}, "volume_above_measured_percent": 44.2, "vCPU_hours": 0.04, "longest_run": "Our DFT code, revPBE relaxation (6 atoms, 64 k-points, 16 steps): 17 s on 4 vCPUs (AMD EPYC)"}, {"method": "RPBE", "program": "our DFT code", "caution": "Some of these results are doubtful; see the notes after them.", "values": {"volume": 30.15, "a": 4.178, "c": 10.362}, "minus_measured": {"volume": 8.05, "a": -0.002, "c": 2.772}, "volume_above_measured_percent": 36.4, "vCPU_hours": 0.044, "longest_run": "Our DFT code, RPBE relaxation (6 atoms, 64 k-points, 11 steps): 12 s on 4 vCPUs (AMD EPYC)"}, {"method": "PBEsol, at 300 K with vibrations, on the crystal relaxed again in that", "program": "Our DFT code; the learned potential PET-OMAD; the learned potential PET-MAD; the learned potential PET-OMat", "relaxed_again_from": "r²SCAN", "calculation": "quasi-harmonic phonons", "notes": ["Learned potentials only chose its wavevectors and screened its stability."], "values": {"volume": 22.32}, "details": {"volume": "and 21.65 without them"}, "minus_measured": {"volume": 0.22}, "vCPU_hours": 1.2, "longest_run": "Our DFT code, PBEsol single point (24 atoms, 36 k-points): 38 s on 4 vCPUs (AMD EPYC)", "notes_on_the_results": {"notes": ["In DFT the crystal is stable at the wavevectors that were calculated, near the volume that zero-point motion gives it. It is stable throughout the zone in the learned potential PET-MAD, on a structure that the potential relaxed and DFT didn't. But in the learned potential PET-OMat, which relaxes the structure in place of DFT, the crystal has an imaginary mode of 9i cm⁻¹ at rest or under a slight strain."]}}], "GGAs with dispersion forces": [{"method": "BEEF-vdW", "program": "VASP 6.6.1", "values": {"volume": 25.36, "a": 4.19, "c": 8.664}, "minus_measured": {"volume": 3.26, "a": 0.01, "c": 1.074}, "volume_above_measured_percent": 14.7}, {"method": "optB86b-vdW", "program": "VASP 6.6.1", "values": {"volume": 22.19, "a": 4.187, "c": 7.597}, "minus_measured": {"volume": 0.09, "a": 0.007, "c": 0.007}, "volume_above_measured_percent": 0.4}, {"method": "optB88-vdW", "program": "VASP 6.6.1", "values": {"volume": 22.56, "a": 4.205, "c": 7.656}, "minus_measured": {"volume": 0.46, "a": 0.025, "c": 0.066}, "volume_above_measured_percent": 2.1}, {"method": "PBE+D3", "program": "our DFT code", "values": {"volume": 22.27, "a": 4.189, "c": 7.615}, "minus_measured": {"volume": 0.17, "a": 0.009, "c": 0.025}, "volume_above_measured_percent": 0.8, "vCPU_hours": 0.036, "longest_run": "Our DFT code, PBE+D3 relaxation (6 atoms, 294 k-points, 5 steps): 10 s on 4 vCPUs (AMD EPYC)"}, {"method": "rev-vdW-DF2", "program": "VASP 6.6.1", "values": {"volume": 22.32, "a": 4.194, "c": 7.614}, "minus_measured": {"volume": 0.22, "a": 0.014, "c": 0.024}, "volume_above_measured_percent": 1.0}, {"method": "revPBE+D3", "program": "our DFT code", "values": {"volume": 22.35, "a": 4.202, "c": 7.596}, "minus_measured": {"volume": 0.25, "a": 0.022, "c": 0.006}, "volume_above_measured_percent": 1.1, "vCPU_hours": 0.037, "longest_run": "Our DFT code, revPBE+D3 relaxation (6 atoms, 294 k-points, 5 steps): 10 s on 4 vCPUs (AMD EPYC)"}, {"method": "rVV10", "program": "VASP 6.6.1", "values": {"volume": 22.86, "a": 4.232, "c": 7.658}, "minus_measured": {"volume": 0.76, "a": 0.052, "c": 0.068}, "volume_above_measured_percent": 3.4}, {"method": "vdW-DF-cx", "program": "VASP 6.6.1", "values": {"volume": 21.83, "a": 4.167, "c": 7.543}, "minus_measured": {"volume": -0.27, "a": -0.013, "c": -0.047}, "volume_above_measured_percent": -1.2}, {"method": "vdW-DF2", "program": "VASP 6.6.1", "values": {"volume": 24.75, "a": 4.3, "c": 8.031}, "minus_measured": {"volume": 2.65, "a": 0.12, "c": 0.441}, "volume_above_measured_percent": 12.0}, {"method": "vdW-DF3-opt2", "program": "VASP 6.6.1", "values": {"volume": 22.12, "a": 4.187, "c": 7.571}, "minus_measured": {"volume": 0.02, "a": 0.007, "c": -0.019}, "volume_above_measured_percent": 0.1}], "meta-GGAs": [{"method": "LAK", "program": "VASP 6.6.1", "values": {"volume": 23.57, "a": 4.261, "c": 7.789}, "minus_measured": {"volume": 1.47, "a": 0.081, "c": 0.199}, "volume_above_measured_percent": 6.6}, {"method": "MS2", "program": "VASP 6.6.1", "values": {"volume": 22.14, "a": 4.154, "c": 7.698}, "minus_measured": {"volume": 0.04, "a": -0.026, "c": 0.108}, "volume_above_measured_percent": 0.2}, {"method": "OFR2", "program": "VASP 6.6.1", "values": {"volume": 21.69, "a": 4.146, "c": 7.569}, "minus_measured": {"volume": -0.41, "a": -0.034, "c": -0.021}, "volume_above_measured_percent": -1.9}, {"method": "revTPSS", "program": "VASP 6.6.1", "values": {"volume": 22.19, "a": 4.192, "c": 7.577}, "minus_measured": {"volume": 0.09, "a": 0.012, "c": -0.013}, "volume_above_measured_percent": 0.4}, {"method": "r²SCAN", "program": "our DFT code", "values": {"volume": 22.53, "a": 4.177, "c": 7.746}, "minus_measured": {"volume": 0.43, "a": -0.003, "c": 0.156}, "volume_above_measured_percent": 1.9, "vCPU_hours": 0.041, "longest_run": "Our DFT code, r²SCAN single point (6 atoms, 64 k-points, spin-polarised): 8 s on 4 vCPUs (AMD EPYC)"}, {"method": "r²SCAN", "program": "VASP 6.6.1", "values": {"volume": 22.51, "a": 4.179, "c": 7.733}, "minus_measured": {"volume": 0.41, "a": -0.001, "c": 0.143}, "volume_above_measured_percent": 1.9}, {"method": "r²SCAN+D3", "program": "our DFT code", "values": {"volume": 22.05, "a": 4.171, "c": 7.604}, "minus_measured": {"volume": -0.05, "a": -0.009, "c": 0.014}, "volume_above_measured_percent": -0.3, "vCPU_hours": 0.04, "longest_run": "Our DFT code, r²SCAN+D3 relaxation (6 atoms, 64 k-points, 7 steps): 10 s on 4 vCPUs (AMD EPYC)"}, {"method": "r²SCAN+D4", "program": "our DFT code", "values": {"volume": 22.17, "a": 4.174, "c": 7.634}, "minus_measured": {"volume": 0.07, "a": -0.006, "c": 0.044}, "volume_above_measured_percent": 0.3, "vCPU_hours": 0.038, "longest_run": "Our DFT code, r²SCAN+D4 relaxation (6 atoms, 64 k-points, 7 steps): 10 s on 4 vCPUs (AMD EPYC)"}, {"method": "r²SCAN+rVV10", "program": "our DFT code", "values": {"volume": 21.9, "a": 4.17, "c": 7.556}, "minus_measured": {"volume": -0.2, "a": -0.01, "c": -0.034}, "volume_above_measured_percent": -0.9, "vCPU_hours": 0.057, "longest_run": "Our DFT code, r²SCAN+rVV10 single point with band energies (6 atoms, 64 k-points, bands at 14 k-points): 16 s on 4 vCPUs (AMD EPYC 7R43)"}, {"method": "SCAN", "program": "VASP 6.6.1", "values": {"volume": 22.28, "a": 4.163, "c": 7.713}, "minus_measured": {"volume": 0.18, "a": -0.017, "c": 0.123}, "volume_above_measured_percent": 0.8}, {"method": "r²SCAN, at 300 K with vibrations", "program": "Our DFT code; the learned potential PET-OMAD; the learned potential PET-MAD; the learned potential PET-OMat", "structure_from": "r²SCAN", "calculation": "quasi-harmonic phonons", "notes": ["Learned potentials only chose its wavevectors and screened its stability."], "values": {"volume": 23.19}, "details": {"volume": "and 22.53 without them"}, "minus_measured": {"volume": 1.09}, "vCPU_hours": 1.8, "longest_run": "Our DFT code, r²SCAN single point (18 atoms, 98 k-points): 31 s on 4 vCPUs (AMD EPYC)", "notes_on_the_results": {"notes": ["In DFT the crystal is stable at the wavevectors that were calculated, near the volume that zero-point motion gives it. It is stable throughout the zone in the learned potential PET-MAD, on a structure that the potential relaxed and DFT didn't. But in the learned potential PET-OMat, which relaxes the structure in place of DFT, the crystal has an imaginary mode of 9i cm⁻¹ at rest or under a slight strain."]}}], "hybrid functionals": [{"method": "B3LYP", "program": "our DFT code", "caution": "Some of these results are doubtful; see the notes after them.", "values": {"volume": 37.1}, "minus_measured": {"volume": 15.0}, "volume_above_measured_percent": 67.8, "vCPU_hours": 0.59, "longest_run": "Our DFT code, B3LYP relaxation (6 atoms, 32 k-points, 22 steps): 1.7 min on 16 vCPUs (AMD EPYC)"}, {"method": "HSE06", "program": "our DFT code", "values": {"volume": 23.15, "a": 4.154, "c": 8.049}, "minus_measured": {"volume": 1.05, "a": -0.026, "c": 0.459}, "volume_above_measured_percent": 4.7, "vCPU_hours": 0.28, "longest_run": "Our DFT code, HSE06 relaxation (6 atoms, 32 k-points, 6 steps): 23 s on 16 vCPUs (AMD EPYC)"}, {"method": "HSE06+D3", "program": "our DFT code", "values": {"volume": 21.56, "a": 4.151, "c": 7.509}, "minus_measured": {"volume": -0.54, "a": -0.029, "c": -0.081}, "volume_above_measured_percent": -2.4, "vCPU_hours": 0.18, "longest_run": "Our DFT code, HSE06 single point with band energies (6 atoms, 64 k-points, bands at 3 k-points): 15 s on 16 vCPUs (AMD EPYC)"}, {"method": "HSEsol", "program": "our DFT code", "values": {"volume": 21.58, "a": 4.136, "c": 7.569}, "minus_measured": {"volume": -0.52, "a": -0.044, "c": -0.021}, "volume_above_measured_percent": -2.4, "vCPU_hours": 1.2, "longest_run": "Our DFT code, HSEsol relaxation (6 atoms, 32 k-points, 7 steps): 3.9 min on 16 vCPUs (Intel Xeon)"}, {"method": "PBE0", "program": "our DFT code", "values": {"volume": 22.93, "a": 4.163, "c": 7.939}, "minus_measured": {"volume": 0.83, "a": -0.017, "c": 0.349}, "volume_above_measured_percent": 3.8, "vCPU_hours": 0.52, "longest_run": "Our DFT code, PBE0 relaxation (6 atoms, 32 k-points, 7 steps): 89 s on 16 vCPUs (Intel Xeon)"}, {"method": "r²SCAN0", "program": "our DFT code", "values": {"volume": 22.34, "a": 4.167, "c": 7.719}, "minus_measured": {"volume": 0.24, "a": -0.013, "c": 0.129}, "volume_above_measured_percent": 1.1, "vCPU_hours": 0.15, "longest_run": "Our DFT code, r²SCAN0 relaxation (6 atoms, 32 k-points, 4 steps): 13 s on 16 vCPUs (AMD EPYC)"}, {"method": "r²SCANh", "program": "our DFT code", "values": {"volume": 22.44, "a": 4.173, "c": 7.733}, "minus_measured": {"volume": 0.34, "a": -0.007, "c": 0.143}, "volume_above_measured_percent": 1.5, "vCPU_hours": 0.2, "longest_run": "Our DFT code, r²SCANh relaxation (6 atoms, 32 k-points, 4 steps): 17 s on 16 vCPUs (AMD EPYC)"}]}, "without_a_value": [{"methods": ["AFQMC on the volume, on r²SCAN in our DFT code"], "why": "It ran, and gave no value of this that we count. Its report says: Volume by AFQMC: no value, since in so soft a crystal the energies' error would move it by over 4%."}], "notes_on_the_results": {"notes_on_several_methods": [{"methods": ["BLYP", "revPBE", "RPBE", "B3LYP"], "note": "Its relaxation moved far from the starting structure, so its bonding may differ from the real crystal's."}]}}